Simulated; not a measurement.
{"formula": "LaB6", "space_group": "Pm-3m", "property": "Sommerfeld coefficient", "units": {"Sommerfeld coefficient": "mJ/(mol K²)"}, "notes": ["A measured coefficient includes the enhancement of the electrons' mass by phonons and by spin fluctuations.", "The measured volume is a single paper's, mostly at room temperature, and other papers' can differ from it by 1 or 2%.", "A value from a ground state's bands leaves out spin–orbit coupling.", "The starting structure is a measured one from the Crystallography Open Database, with 7 atoms in the primitive cell.", "A method without structure_from relaxed the crystal itself. Its time sums all of its runs on this crystal, with any search of magnetic orders. A method with structure_from starts from that ground state, whose runs its time leaves out, and so does one with relaxed_again_from, which then relaxes the crystal by its own method. Runs on elements and free atoms, which many crystals share, are mostly left out too. Machines differ, so like runs' times can differ severalfold. K-points are counted before symmetry."], "measured": [{"quantity": "Sommerfeld coefficient", "value": 2.6, "source": "quoted by Müller et al., Journal of Magnetism and Magnetic Materials, 1988"}], "calculated": {"the local density approximation": [{"method": "LDA's bands alone, averaged over about 0.1 eV", "program": "our DFT code", "values": {"Sommerfeld coefficient": 1.98}, "minus_measured": {"Sommerfeld coefficient": -0.62}, "volume_above_measured_percent": -4.2, "vCPU_hours": 0.014, "longest_run": "Our DFT code, LDA relaxation (7 atoms, 9×9×9 k-mesh, 5 steps): 3 s on 4 vCPUs (AMD EPYC)"}], "GGAs": [{"method": "AM05's bands alone, averaged over about 0.1 eV", "program": "VASP 6.6.1", "values": {"Sommerfeld coefficient": 2.01}, "minus_measured": {"Sommerfeld coefficient": -0.59}, "volume_above_measured_percent": -2.0}, {"method": "BLYP's bands alone, averaged over about 0.1 eV", "program": "our DFT code", "values": {"Sommerfeld coefficient": 2.17}, "minus_measured": {"Sommerfeld coefficient": -0.43}, "volume_above_measured_percent": 2.2, "vCPU_hours": 0.018, "longest_run": "Our DFT code, BLYP relaxation (7 atoms, 500 k-points, 6 steps): 4 s on 4 vCPUs (AMD EPYC)"}, {"method": "PBE's bands alone, averaged over about 0.1 eV", "program": "VASP 6.6.1", "values": {"Sommerfeld coefficient": 2.1}, "minus_measured": {"Sommerfeld coefficient": -0.5}, "volume_above_measured_percent": -0.3}, {"method": "PBE's bands alone, averaged over about 0.1 eV", "program": "our DFT code", "values": {"Sommerfeld coefficient": 2.0}, "minus_measured": {"Sommerfeld coefficient": -0.6}, "volume_above_measured_percent": -0.1, "vCPU_hours": 0.016, "longest_run": "Our DFT code, PBE relaxation (7 atoms, 500 k-points, 5 steps): 5 s on 4 vCPUs (AMD EPYC)"}, {"method": "PBEsol's bands alone, averaged over about 0.1 eV", "program": "our DFT code", "values": {"Sommerfeld coefficient": 1.94}, "minus_measured": {"Sommerfeld coefficient": -0.66}, "volume_above_measured_percent": -1.9, "vCPU_hours": 0.017, "longest_run": "Our DFT code, PBEsol relaxation (7 atoms, 500 k-points, 5 steps): 5 s on 4 vCPUs (AMD EPYC)"}, {"method": "PBEsol's bands alone, averaged over about 0.1 eV", "program": "VASP 6.6.1", "values": {"Sommerfeld coefficient": 2.02}, "minus_measured": {"Sommerfeld coefficient": -0.58}, "volume_above_measured_percent": -2.0}, {"method": "revPBE's bands alone, averaged over about 0.1 eV", "program": "our DFT code", "values": {"Sommerfeld coefficient": 2.03}, "minus_measured": {"Sommerfeld coefficient": -0.57}, "volume_above_measured_percent": 1.3, "vCPU_hours": 0.014, "longest_run": "Our DFT code, revPBE relaxation (7 atoms, 500 k-points, 6 steps): 4 s on 4 vCPUs (AMD EPYC)"}, {"method": "RPBE's bands alone, averaged over about 0.1 eV", "program": "our DFT code", "values": {"Sommerfeld coefficient": 2.04}, "minus_measured": {"Sommerfeld coefficient": -0.56}, "volume_above_measured_percent": 1.8, "vCPU_hours": 0.017, "longest_run": "Our DFT code, RPBE relaxation (7 atoms, 500 k-points, 6 steps): 6 s on 4 vCPUs (AMD EPYC)"}], "GGAs with dispersion forces": [{"method": "BEEF-vdW's bands alone, averaged over about 0.1 eV", "program": "VASP 6.6.1", "values": {"Sommerfeld coefficient": 2.22}, "minus_measured": {"Sommerfeld coefficient": -0.38}, "volume_above_measured_percent": 0.1}, {"method": "optB86b-vdW's bands alone, averaged over about 0.1 eV", "program": "VASP 6.6.1", "values": {"Sommerfeld coefficient": 2.09}, "minus_measured": {"Sommerfeld coefficient": -0.51}, "volume_above_measured_percent": -0.6}, {"method": "optB88-vdW's bands alone, averaged over about 0.1 eV", "program": "VASP 6.6.1", "values": {"Sommerfeld coefficient": 2.16}, "minus_measured": {"Sommerfeld coefficient": -0.44}, "volume_above_measured_percent": -0.1}, {"method": "PBE+D3's bands alone, averaged over about 0.1 eV", "program": "our DFT code", "values": {"Sommerfeld coefficient": 1.94}, "minus_measured": {"Sommerfeld coefficient": -0.66}, "volume_above_measured_percent": -2.4, "vCPU_hours": 0.012, "longest_run": "Our DFT code, PBE+D3 relaxation (7 atoms, 500 k-points, 5 steps): 3 s on 4 vCPUs (AMD EPYC)"}, {"method": "rev-vdW-DF2's bands alone, averaged over about 0.1 eV", "program": "VASP 6.6.1", "values": {"Sommerfeld coefficient": 2.09}, "minus_measured": {"Sommerfeld coefficient": -0.51}, "volume_above_measured_percent": -0.9}, {"method": "revPBE+D3's bands alone, averaged over about 0.1 eV", "program": "our DFT code", "values": {"Sommerfeld coefficient": 1.91}, "minus_measured": {"Sommerfeld coefficient": -0.69}, "volume_above_measured_percent": -3.0, "vCPU_hours": 0.018, "longest_run": "Our DFT code, revPBE+D3 relaxation (7 atoms, 500 k-points, 5 steps): 6 s on 4 vCPUs (AMD EPYC)"}, {"method": "rVV10's bands alone, averaged over about 0.1 eV", "program": "VASP 6.6.1", "values": {"Sommerfeld coefficient": 2.17}, "minus_measured": {"Sommerfeld coefficient": -0.43}, "volume_above_measured_percent": 0.5}, {"method": "vdW-DF-cx's bands alone, averaged over about 0.1 eV", "program": "VASP 6.6.1", "values": {"Sommerfeld coefficient": 2.06}, "minus_measured": {"Sommerfeld coefficient": -0.54}, "volume_above_measured_percent": -0.8}, {"method": "vdW-DF2's bands alone, averaged over about 0.1 eV", "program": "VASP 6.6.1", "values": {"Sommerfeld coefficient": 2.39}, "minus_measured": {"Sommerfeld coefficient": -0.21}, "volume_above_measured_percent": 2.7}, {"method": "vdW-DF3-opt2's bands alone, averaged over about 0.1 eV", "program": "VASP 6.6.1", "values": {"Sommerfeld coefficient": 2.08}, "minus_measured": {"Sommerfeld coefficient": -0.52}, "volume_above_measured_percent": -1.3}], "meta-GGAs": [{"method": "LAK's bands alone, averaged over about 0.1 eV", "program": "VASP 6.6.1", "values": {"Sommerfeld coefficient": 2.01}, "minus_measured": {"Sommerfeld coefficient": -0.59}, "volume_above_measured_percent": 1.0}, {"method": "MS2's bands alone, averaged over about 0.1 eV", "program": "VASP 6.6.1", "values": {"Sommerfeld coefficient": 2.08}, "minus_measured": {"Sommerfeld coefficient": -0.52}, "volume_above_measured_percent": -1.7}, {"method": "revTPSS's bands alone, averaged over about 0.1 eV", "program": "VASP 6.6.1", "values": {"Sommerfeld coefficient": 2.0}, "minus_measured": {"Sommerfeld coefficient": -0.6}, "volume_above_measured_percent": -1.6}, {"method": "r²SCAN's bands alone, averaged over about 0.1 eV", "program": "our DFT code", "values": {"Sommerfeld coefficient": 1.86}, "minus_measured": {"Sommerfeld coefficient": -0.74}, "volume_above_measured_percent": -0.3, "vCPU_hours": 0.022, "longest_run": "Our DFT code, r²SCAN relaxation (7 atoms, 500 k-points, 5 steps): 7 s on 4 vCPUs (AMD EPYC)"}, {"method": "r²SCAN's bands alone, averaged over about 0.1 eV", "program": "VASP 6.6.1", "values": {"Sommerfeld coefficient": 1.97}, "minus_measured": {"Sommerfeld coefficient": -0.63}, "volume_above_measured_percent": -0.4}, {"method": "r²SCAN's bands alone, averaged over about 0.1 eV", "program": "ABINIT 10.8.3", "values": {"Sommerfeld coefficient": 1.97}, "minus_measured": {"Sommerfeld coefficient": -0.63}, "volume_above_measured_percent": 0.0}, {"method": "r²SCAN+D3's bands alone, averaged over about 0.1 eV", "program": "our DFT code", "values": {"Sommerfeld coefficient": 1.83}, "minus_measured": {"Sommerfeld coefficient": -0.77}, "volume_above_measured_percent": -1.4, "vCPU_hours": 0.026, "longest_run": "Our DFT code, r²SCAN+D3 relaxation (7 atoms, 500 k-points, 5 steps): 8 s on 4 vCPUs (AMD EPYC)"}, {"method": "r²SCAN+D4's bands alone, averaged over about 0.1 eV", "program": "our DFT code", "values": {"Sommerfeld coefficient": 1.84}, "minus_measured": {"Sommerfeld coefficient": -0.76}, "volume_above_measured_percent": -1.2, "vCPU_hours": 0.026, "longest_run": "Our DFT code, r²SCAN+D4 relaxation (7 atoms, 500 k-points, 5 steps): 8 s on 4 vCPUs (AMD EPYC)"}, {"method": "r²SCAN+rVV10's bands alone, averaged over about 0.1 eV", "program": "our DFT code", "values": {"Sommerfeld coefficient": 1.84}, "minus_measured": {"Sommerfeld coefficient": -0.76}, "volume_above_measured_percent": -0.7, "vCPU_hours": 0.028, "longest_run": "Our DFT code, r²SCAN+rVV10 relaxation (7 atoms, 500 k-points, 5 steps): 7 s on 4 vCPUs (AMD EPYC)"}, {"method": "SCAN's bands alone, averaged over about 0.1 eV", "program": "VASP 6.6.1", "values": {"Sommerfeld coefficient": 2.0}, "minus_measured": {"Sommerfeld coefficient": -0.6}, "volume_above_measured_percent": -1.0}]}, "without_a_value": [{"methods": ["r²SCAN-L in VASP"], "why": "Our set-up doesn't run it."}, {"methods": ["OFR2 in VASP"], "why": "Our set-up doesn't run it."}, {"methods": ["DFT+DMFT", "DFT+DMFT (bands: pbesol)"], "why": "Our set-up doesn't run it: DMFT needs a d element from Ti to Cu, from Nb to Ag or from Ta to Au."}, {"methods": ["DMFT on the frontier bands"], "why": "Our set-up doesn't run it: DMFT on the frontier bands needs a 3d element from Ti to Cu, or a 4d one from Nb to Ag. It lacks the spin–orbit coupling that splits a 5d element's narrow bands."}]}